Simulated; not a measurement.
{"formula": "SiP", "space_group": "Cmc2_1", "property": "cell", "units": {"volume": "Å³ per atom", "a": "Å", "b": "Å", "c": "Å"}, "notes": ["The measured volume is a single paper's, mostly at room temperature, and other papers' can differ from it by 1 or 2%.", "A calculated cell leaves out zero-point and thermal expansion, unless its method names them.", "The starting structure is a measured one from the Crystallography Open Database, with 24 atoms in the primitive cell.", "A method without structure_from relaxed the crystal itself. Its time sums all of its runs on this crystal, with any search of magnetic orders. A method with structure_from starts from that ground state, whose runs its time leaves out, and so does one with relaxed_again_from, which then relaxes the crystal by its own method. Runs on elements and free atoms, which many crystals share, are mostly left out too. Machines differ, so like runs' times can differ severalfold. K-points are counted before symmetry."], "caution": "Some of these results are doubtful; see the notes after them.", "measured": [{"quantity": "volume", "value": 20.64, "conditions": "at an unlisted temperature", "source": "Li et al., CrystEngComm, 2017; COD 7229436"}, {"quantity": "a", "value": 3.526, "conditions": "at an unlisted temperature", "source": "Li et al., CrystEngComm, 2017; COD 7229436"}, {"quantity": "b", "value": 20.563, "conditions": "at an unlisted temperature", "source": "Li et al., CrystEngComm, 2017; COD 7229436"}, {"quantity": "c", "value": 13.666, "conditions": "at an unlisted temperature", "source": "Li et al., CrystEngComm, 2017; COD 7229436"}], "calculated": {"learned potentials": [{"method": "MACE-MPA-0 (a learned potential that was trained on PBE), at its own relaxed structure and not DFT's", "program": "UPET 0.3.1; MACE 0.3.16; ASE 3.30", "calculation": "a look by learned potentials", "notes": ["If its parts are held together only weakly, the volume can be far off, since the energy then changes little with the gaps between them and no potential has dispersion."], "values": {"volume": 21.62}, "minus_measured": {"volume": 0.98}, "vCPU_hours": 0.33, "longest_run": "The learned potentials MACE-MPA-0, PET-MAD, PET-OMat and PET-OMATPES, relaxation in each (24 atoms): 47 s on 4 vCPUs (Intel Xeon)", "time_is_shared_with": ["PET-MAD", "PET-OMATPES"]}, {"method": "PET-MAD (a learned potential that was trained on r²SCAN), at its own relaxed structure and not DFT's", "program": "UPET 0.3.1; MACE 0.3.16; ASE 3.30", "calculation": "a look by learned potentials", "notes": ["If its parts are held together only weakly, the volume can be far off, since the energy then changes little with the gaps between them and no potential has dispersion."], "values": {"volume": 21.48}, "minus_measured": {"volume": 0.84}, "vCPU_hours": 0.33, "longest_run": "The learned potentials MACE-MPA-0, PET-MAD, PET-OMat and PET-OMATPES, relaxation in each (24 atoms): 47 s on 4 vCPUs (Intel Xeon)", "time_is_shared_with": ["PET-OMATPES", "MACE-MPA-0"]}, {"method": "PET-OMATPES (a learned potential that was trained on r²SCAN), at its own relaxed structure and not DFT's", "program": "UPET 0.3.1; MACE 0.3.16; ASE 3.30", "calculation": "a look by learned potentials", "notes": ["If its parts are held together only weakly, the volume can be far off, since the energy then changes little with the gaps between them and no potential has dispersion."], "values": {"volume": 21.92}, "minus_measured": {"volume": 1.28}, "vCPU_hours": 0.33, "longest_run": "The learned potentials MACE-MPA-0, PET-MAD, PET-OMat and PET-OMATPES, relaxation in each (24 atoms): 47 s on 4 vCPUs (Intel Xeon)", "time_is_shared_with": ["PET-MAD", "MACE-MPA-0"]}], "the local density approximation": [{"method": "LDA", "program": "our DFT code", "values": {"volume": 19.45, "a": 3.487, "b": 20.342, "c": 13.16}, "minus_measured": {"volume": -1.19, "a": -0.039, "b": -0.221, "c": -0.506}, "volume_above_measured_percent": -5.8, "vCPU_hours": 0.8, "longest_run": "Our DFT code, LDA relaxation (24 atoms, 81 k-points, 6 steps): 83 s on 16 vCPUs (Intel Xeon)"}], "GGAs": [{"method": "AM05", "program": "VASP 6.6.1", "caution": "Some of these results are doubtful; see the notes after them.", "values": {"volume": 34.06}, "minus_measured": {"volume": 13.42}, "volume_above_measured_percent": 65.0}, {"method": "BLYP", "program": "our DFT code", "caution": "Some of these results are doubtful; see the notes after them.", "values": {"volume": 36.11}, "minus_measured": {"volume": 15.47}, "volume_above_measured_percent": 74.9, "vCPU_hours": 1.0, "longest_run": "Our DFT code, BLYP relaxation, unconverged (24 atoms, 20 k-points, 30 steps): 6.8 min on 4 vCPUs (Intel Xeon)"}, {"method": "PBE", "program": "VASP 6.6.1", "values": {"volume": 23.68, "a": 3.533, "b": 20.571, "c": 15.636}, "minus_measured": {"volume": 3.04, "a": 0.007, "b": 0.008, "c": 1.97}, "volume_above_measured_percent": 14.7}, {"method": "PBE", "program": "our DFT code", "values": {"volume": 24.07, "a": 3.533, "b": 20.569, "c": 15.898}, "minus_measured": {"volume": 3.43, "a": 0.007, "b": 0.006, "c": 2.232}, "volume_above_measured_percent": 16.6, "vCPU_hours": 0.5, "longest_run": "Our DFT code, PBE relaxation (24 atoms, 20 k-points, 13 steps): 2.6 min on 4 vCPUs (Intel Xeon)"}, {"method": "PBEsol", "program": "our DFT code", "values": {"volume": 20.32, "a": 3.503, "b": 20.405, "c": 13.647}, "minus_measured": {"volume": -0.32, "a": -0.023, "b": -0.158, "c": -0.019}, "volume_above_measured_percent": -1.5, "vCPU_hours": 0.44, "longest_run": "Our DFT code, PBEsol relaxation (24 atoms, 20 k-points, 9 steps): 80 s on 4 vCPUs (AMD EPYC)"}, {"method": "PBEsol", "program": "VASP 6.6.1", "values": {"volume": 20.32, "a": 3.505, "b": 20.42, "c": 13.627}, "minus_measured": {"volume": -0.32, "a": -0.021, "b": -0.143, "c": -0.039}, "volume_above_measured_percent": -1.6}, {"method": "revPBE", "program": "our DFT code", "caution": "Some of these results are doubtful; see the notes after them.", "values": {"volume": 30.95, "a": 3.552, "b": 20.695, "c": 20.208}, "minus_measured": {"volume": 10.31, "a": 0.026, "b": 0.132, "c": 6.542}, "volume_above_measured_percent": 49.9, "vCPU_hours": 1.0, "longest_run": "Our DFT code, revPBE relaxation (24 atoms, 20 k-points, 25 steps): 5.6 min on 4 vCPUs (Intel Xeon)"}, {"method": "RPBE", "program": "our DFT code", "caution": "Some of these results are doubtful; see the notes after them.", "values": {"volume": 28.21, "a": 3.558, "b": 20.737, "c": 18.35}, "minus_measured": {"volume": 7.57, "a": 0.032, "b": 0.174, "c": 4.684}, "volume_above_measured_percent": 36.7, "vCPU_hours": 0.86, "longest_run": "Our DFT code, RPBE relaxation (24 atoms, 20 k-points, 23 steps): 4.7 min on 4 vCPUs (Intel Xeon)"}], "GGAs with dispersion forces": [{"method": "BEEF-vdW", "program": "VASP 6.6.1", "values": {"volume": 22.38, "a": 3.533, "b": 20.599, "c": 14.762}, "minus_measured": {"volume": 1.74, "a": 0.007, "b": 0.036, "c": 1.096}, "volume_above_measured_percent": 8.4}, {"method": "optB86b-vdW", "program": "VASP 6.6.1", "values": {"volume": 20.55, "a": 3.527, "b": 20.576, "c": 13.592}, "minus_measured": {"volume": -0.09, "a": 0.001, "b": 0.013, "c": -0.074}, "volume_above_measured_percent": -0.5}, {"method": "optB88-vdW", "program": "VASP 6.6.1", "values": {"volume": 21.0, "a": 3.544, "b": 20.698, "c": 13.741}, "minus_measured": {"volume": 0.36, "a": 0.018, "b": 0.135, "c": 0.075}, "volume_above_measured_percent": 1.7}, {"method": "PBE+D3", "program": "our DFT code", "values": {"volume": 19.65, "a": 3.5, "b": 20.403, "c": 13.205}, "minus_measured": {"volume": -0.99, "a": -0.026, "b": -0.16, "c": -0.461}, "volume_above_measured_percent": -4.8, "vCPU_hours": 0.39, "longest_run": "Our DFT code, PBE+D3 relaxation (24 atoms, 20 k-points, 8 steps): 72 s on 4 vCPUs (AMD EPYC)"}, {"method": "rev-vdW-DF2", "program": "VASP 6.6.1", "values": {"volume": 20.54, "a": 3.528, "b": 20.588, "c": 13.571}, "minus_measured": {"volume": -0.1, "a": 0.002, "b": 0.025, "c": -0.095}, "volume_above_measured_percent": -0.5}, {"method": "revPBE+D3", "program": "our DFT code", "values": {"volume": 18.66, "a": 3.478, "b": 20.292, "c": 12.695}, "minus_measured": {"volume": -1.98, "a": -0.048, "b": -0.271, "c": -0.971}, "volume_above_measured_percent": -9.6, "vCPU_hours": 0.73, "longest_run": "Our DFT code, revPBE+D3 relaxation (24 atoms, 20 k-points, 11 steps): 2.2 min on 4 vCPUs (Intel Xeon)"}, {"method": "rVV10", "program": "VASP 6.6.1", "values": {"volume": 21.07, "a": 3.559, "b": 20.797, "c": 13.665}, "minus_measured": {"volume": 0.43, "a": 0.033, "b": 0.234, "c": -0.001}, "volume_above_measured_percent": 2.1}, {"method": "vdW-DF-cx", "program": "VASP 6.6.1", "values": {"volume": 20.15, "a": 3.516, "b": 20.51, "c": 13.411}, "minus_measured": {"volume": -0.49, "a": -0.01, "b": -0.053, "c": -0.255}, "volume_above_measured_percent": -2.4}, {"method": "vdW-DF2", "program": "VASP 6.6.1", "values": {"volume": 22.75, "a": 3.61, "b": 21.134, "c": 14.314}, "minus_measured": {"volume": 2.11, "a": 0.084, "b": 0.571, "c": 0.648}, "volume_above_measured_percent": 10.2}, {"method": "vdW-DF3-opt2", "program": "VASP 6.6.1", "values": {"volume": 20.34, "a": 3.524, "b": 20.567, "c": 13.473}, "minus_measured": {"volume": -0.3, "a": -0.002, "b": 0.004, "c": -0.193}, "volume_above_measured_percent": -1.5}], "meta-GGAs": [{"method": "LAK", "program": "VASP 6.6.1", "values": {"volume": 22.01, "a": 3.544, "b": 20.694, "c": 14.404}, "minus_measured": {"volume": 1.37, "a": 0.018, "b": 0.131, "c": 0.738}, "volume_above_measured_percent": 6.6}, {"method": "MS2", "program": "VASP 6.6.1", "values": {"volume": 22.36, "a": 3.511, "b": 20.483, "c": 14.925}, "minus_measured": {"volume": 1.72, "a": -0.015, "b": -0.08, "c": 1.259}, "volume_above_measured_percent": 8.3}, {"method": "OFR2", "program": "VASP 6.6.1", "values": {"volume": 20.99, "a": 3.511, "b": 20.487, "c": 14.005}, "minus_measured": {"volume": 0.35, "a": -0.015, "b": -0.076, "c": 0.339}, "volume_above_measured_percent": 1.7}, {"method": "revTPSS", "program": "VASP 6.6.1", "values": {"volume": 22.03, "a": 3.503, "b": 20.349, "c": 14.834}, "minus_measured": {"volume": 1.39, "a": -0.023, "b": -0.214, "c": 1.168}, "volume_above_measured_percent": 6.7}, {"method": "r²SCAN", "program": "our DFT code", "values": {"volume": 21.84, "a": 3.524, "b": 20.533, "c": 14.488}, "minus_measured": {"volume": 1.2, "a": -0.002, "b": -0.03, "c": 0.822}, "volume_above_measured_percent": 5.8, "vCPU_hours": 0.76, "longest_run": "Our DFT code, r²SCAN single point (24 atoms, 20 k-points, spin-polarised): 2.4 min on 4 vCPUs (Intel Xeon)"}, {"method": "r²SCAN", "program": "VASP 6.6.1", "values": {"volume": 21.81, "a": 3.521, "b": 20.527, "c": 14.486}, "minus_measured": {"volume": 1.17, "a": -0.005, "b": -0.036, "c": 0.82}, "volume_above_measured_percent": 5.7}, {"method": "r²SCAN", "program": "ABINIT 10.8.3", "values": {"volume": 21.82, "a": 3.522, "b": 20.532, "c": 14.484}, "minus_measured": {"volume": 1.18, "a": -0.004, "b": -0.031, "c": 0.818}, "volume_above_measured_percent": 5.7}, {"method": "r²SCAN+D3", "program": "our DFT code", "values": {"volume": 20.52, "a": 3.51, "b": 20.463, "c": 13.713}, "minus_measured": {"volume": -0.12, "a": -0.016, "b": -0.1, "c": 0.047}, "volume_above_measured_percent": -0.6, "vCPU_hours": 0.92, "longest_run": "Our DFT code, r²SCAN+D3 single point (24 atoms, 20 k-points, spin-polarised): 94 s on 4 vCPUs (Intel Xeon)"}, {"method": "r²SCAN+D4", "program": "our DFT code", "values": {"volume": 20.77, "a": 3.514, "b": 20.482, "c": 13.855}, "minus_measured": {"volume": 0.13, "a": -0.012, "b": -0.081, "c": 0.189}, "volume_above_measured_percent": 0.6, "vCPU_hours": 0.65, "longest_run": "Our DFT code, r²SCAN+D4 single point (24 atoms, 20 k-points, spin-polarised): 95 s on 4 vCPUs (Intel Xeon)"}, {"method": "r²SCAN+rVV10", "program": "our DFT code", "values": {"volume": 20.78, "a": 3.518, "b": 20.508, "c": 13.827}, "minus_measured": {"volume": 0.14, "a": -0.008, "b": -0.055, "c": 0.161}, "volume_above_measured_percent": 0.7, "vCPU_hours": 1.1, "longest_run": "Our DFT code, r²SCAN+rVV10 single point (24 atoms, 20 k-points, spin-polarised): 3.0 min on 4 vCPUs (Intel Xeon)"}, {"method": "r²SCAN-L", "program": "VASP 6.6.1", "values": {"volume": 21.6, "a": 3.518, "b": 20.531, "c": 14.353}, "minus_measured": {"volume": 0.96, "a": -0.008, "b": -0.032, "c": 0.687}, "volume_above_measured_percent": 4.6}, {"method": "SCAN", "program": "VASP 6.6.1", "values": {"volume": 21.44, "a": 3.514, "b": 20.486, "c": 14.297}, "minus_measured": {"volume": 0.8, "a": -0.012, "b": -0.077, "c": 0.631}, "volume_above_measured_percent": 3.9}], "hybrid functionals": [{"method": "B3LYP", "program": "our DFT code", "caution": "Some of these results are doubtful; see the notes after them.", "values": {"volume": 36.71}, "minus_measured": {"volume": 16.07}, "volume_above_measured_percent": 77.9, "vCPU_hours": 63, "longest_run": "Our DFT code, B3LYP relaxation (24 atoms, 20 k-points, 28 steps): 3.0 h on 16 vCPUs (Intel Xeon)"}, {"method": "HSE06", "program": "our DFT code", "values": {"volume": 23.25, "a": 3.517, "b": 20.468, "c": 15.502}, "minus_measured": {"volume": 2.61, "a": -0.009, "b": -0.095, "c": 1.836}, "volume_above_measured_percent": 12.6, "vCPU_hours": 7.5, "longest_run": "Our DFT code, HSE06 relaxation (24 atoms, 20 k-points, 7 steps): 16 min on 16 vCPUs (Intel Xeon)"}, {"method": "HSE06", "program": "VASP 6.6.1", "values": {"volume": 23.33, "a": 3.514, "b": 20.444, "c": 15.588}, "minus_measured": {"volume": 2.69, "a": -0.012, "b": -0.119, "c": 1.922}, "volume_above_measured_percent": 13.0}, {"method": "HSE06+D3", "program": "our DFT code", "values": {"volume": 19.29, "a": 3.479, "b": 20.302, "c": 13.112}, "minus_measured": {"volume": -1.35, "a": -0.047, "b": -0.261, "c": -0.554}, "volume_above_measured_percent": -6.5, "vCPU_hours": 5.0, "longest_run": "Our DFT code, HSE06+D3 relaxation (24 atoms, 20 k-points, 7 steps): 11 min on 16 vCPUs (AMD EPYC)"}, {"method": "HSEsol", "program": "our DFT code", "values": {"volume": 20.8, "a": 3.495, "b": 20.369, "c": 14.022}, "minus_measured": {"volume": 0.16, "a": -0.031, "b": -0.194, "c": 0.356}, "volume_above_measured_percent": 0.7, "vCPU_hours": 3.5, "longest_run": "Our DFT code, HSEsol relaxation (24 atoms, 20 k-points, 7 steps): 8.6 min on 16 vCPUs (AMD EPYC)"}, {"method": "PBE0", "program": "our DFT code", "values": {"volume": 23.26, "a": 3.515, "b": 20.459, "c": 15.525}, "minus_measured": {"volume": 2.62, "a": -0.011, "b": -0.104, "c": 1.859}, "volume_above_measured_percent": 12.7, "vCPU_hours": 7.8, "longest_run": "Our DFT code, PBE0 relaxation (24 atoms, 20 k-points, 7 steps): 18 min on 16 vCPUs (Intel Xeon)"}, {"method": "r²SCAN0", "program": "our DFT code", "values": {"volume": 21.77, "a": 3.509, "b": 20.457, "c": 14.555}, "minus_measured": {"volume": 1.13, "a": -0.017, "b": -0.106, "c": 0.889}, "volume_above_measured_percent": 5.4, "vCPU_hours": 3.2, "longest_run": "Our DFT code, r²SCAN0 relaxation (24 atoms, 20 k-points, 5 steps): 7.5 min on 16 vCPUs (AMD EPYC)"}, {"method": "r²SCANh", "program": "our DFT code", "values": {"volume": 21.82, "a": 3.518, "b": 20.501, "c": 14.521}, "minus_measured": {"volume": 1.18, "a": -0.008, "b": -0.062, "c": 0.855}, "volume_above_measured_percent": 5.7, "vCPU_hours": 3.0, "longest_run": "Our DFT code, r²SCANh relaxation (24 atoms, 20 k-points, 5 steps): 6.2 min on 16 vCPUs (AMD EPYC)"}]}, "notes_on_the_results": {"notes_on_several_methods": [{"methods": ["AM05", "BLYP", "PBE in our DFT code", "revPBE", "RPBE", "B3LYP"], "note": "Its relaxation moved far from the starting structure, so its bonding may differ from the real crystal's."}, {"methods": ["AM05", "BLYP", "revPBE", "RPBE", "B3LYP"], "note": "Its layers, chains or molecules are all but unbound in this functional, so its volume probably depends on where the relaxation stopped."}]}}